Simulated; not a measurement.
{"formula": "AuSe", "space_group": "C2/m", "property": "formation and cohesive energy", "units": {"formation energy": "eV per atom", "cohesive energy": "eV per atom"}, "notes": ["A measured enthalpy of formation is usually for about 298 K, and from the elements in their standard states. It includes zero-point motion and the heat that the compound and its elements take up from 0 K, which a calculated formation energy leaves out.", "The measured volume is a single paper's, mostly at room temperature, and other papers' can differ from it by 1 or 2%.", "The starting structure is a measured one from the Crystallography Open Database, with 4 atoms in the primitive cell.", "Another known form has the same space group, so a measurement may be of that.", "A method without structure_from relaxed the crystal itself. Its time sums all of its runs on this crystal, with any search of magnetic orders. A method with structure_from starts from that ground state, whose runs its time leaves out, and so does one with relaxed_again_from, which then relaxes the crystal by its own method. Runs on elements and free atoms, which many crystals share, are mostly left out too. Machines differ, so like runs' times can differ severalfold. K-points are counted before symmetry."], "caution": "Some of these results are doubtful; see the notes after them.", "measured": [{"quantity": "enthalpy of formation", "value": -0.0433, "conditions": "with 3–5% of the gold replaced by silver, at 298 K, by solid-state galvanic cells, taken here to be of the form with space group C2/m", "source": "Osadchii and Echmaeva, American Mineralogist, 2007"}, {"quantity": "cohesive energy", "value": 3.17, "conditions": "as an enthalpy, which we made from the first enthalpy of formation above and the elements' measured enthalpies of atomisation at 298 K", "source": "for the elements, Li, A Compendium of Geochemistry, 2000, Table I-2, mostly from the NBS tables of 1982; Grønvold et al., The Actinide Chalcogenides, 1984, as quoted by Chandrasekharaiah and Margrave, J. Phys. Chem. Ref. Data 23, 499, 1994", "remark": "Vibrations, and the free atoms' spin–orbit coupling, usually put such a value below the cohesive energy that is calculated without them, most of all with light or with heavy elements."}], "calculated": {"learned potentials": [{"method": "MACE-MPA-0 (a learned potential that was trained on PBE), at its own relaxed structure and not DFT's", "program": "UPET 0.3.1; MACE 0.3.16; ASE 3.30", "values": {"formation energy": -0.115}, "minus_measured": {"formation energy": -0.072}, "vCPU_hours": 0.38, "longest_run": "The learned potentials MACE-MPA-0, PET-MAD, PET-OMat and PET-OMATPES, relaxation in each (24 atoms): 46 s on 4 vCPUs (AMD EPYC)", "time_is_shared_with": ["PET-MAD", "PET-OMATPES", "PET-OMat"]}, {"method": "PET-MAD (a learned potential that was trained on r²SCAN), at its own relaxed structure and not DFT's", "program": "UPET 0.3.1; MACE 0.3.16; ASE 3.30", "values": {"formation energy": -0.111}, "minus_measured": {"formation energy": -0.068}, "vCPU_hours": 0.38, "longest_run": "The learned potentials MACE-MPA-0, PET-MAD, PET-OMat and PET-OMATPES, relaxation in each (24 atoms): 46 s on 4 vCPUs (AMD EPYC)", "time_is_shared_with": ["PET-OMATPES", "PET-OMat", "MACE-MPA-0"]}, {"method": "PET-OMat (a learned potential that was trained on PBE), at its own relaxed structure and not DFT's", "program": "UPET 0.3.1; MACE 0.3.16; ASE 3.30", "values": {"formation energy": -0.127}, "minus_measured": {"formation energy": -0.084}, "vCPU_hours": 0.38, "longest_run": "The learned potentials MACE-MPA-0, PET-MAD, PET-OMat and PET-OMATPES, relaxation in each (24 atoms): 46 s on 4 vCPUs (AMD EPYC)", "time_is_shared_with": ["PET-MAD", "PET-OMATPES", "MACE-MPA-0"]}, {"method": "PET-OMATPES (a learned potential that was trained on r²SCAN), at its own relaxed structure and not DFT's", "program": "UPET 0.3.1; MACE 0.3.16; ASE 3.30", "values": {"formation energy": -0.129}, "minus_measured": {"formation energy": -0.086}, "vCPU_hours": 0.38, "longest_run": "The learned potentials MACE-MPA-0, PET-MAD, PET-OMat and PET-OMATPES, relaxation in each (24 atoms): 46 s on 4 vCPUs (AMD EPYC)", "time_is_shared_with": ["PET-MAD", "PET-OMat", "MACE-MPA-0"]}], "the local density approximation": [{"method": "LDA", "program": "our DFT code", "notes": ["Its PAW files were made for PBE, and in tests two programs' LDA formation energies typically differed by 0.01 eV per atom, and by 0.02 in oxides."], "values": {"formation energy": -0.041}, "minus_measured": {"formation energy": 0.002}, "volume_above_measured_percent": -8.7, "vCPU_hours": 0.27, "longest_run": "Our DFT code, LDA relaxation (4 atoms, 2,700 k-points, 7 steps): 46 s on 16 vCPUs (AMD EPYC)"}], "GGAs": [{"method": "AM05", "program": "VASP 6.6.1", "values": {"formation energy": -0.063}, "minus_measured": {"formation energy": -0.02}, "volume_above_measured_percent": 8.1}, {"method": "BLYP", "program": "our DFT code", "caution": "Some of these results are doubtful; see the notes after them.", "values": {"formation energy": -0.228}, "minus_measured": {"formation energy": -0.185}, "volume_above_measured_percent": 193.5, "vCPU_hours": 0.26, "longest_run": "Our DFT code, BLYP relaxation, unconverged (4 atoms, 400 k-points, 30 steps): 1.9 min on 4 vCPUs (AMD EPYC)"}, {"method": "PBE", "program": "VASP 6.6.1", "caution": "Some of these results are doubtful; see the notes after them.", "values": {"formation energy": -0.116}, "minus_measured": {"formation energy": -0.073}, "volume_above_measured_percent": 23.3}, {"method": "PBE", "program": "our DFT code", "caution": "Some of these results are doubtful; see the notes after them.", "values": {"formation energy": -0.118}, "minus_measured": {"formation energy": -0.075}, "volume_above_measured_percent": 22.9, "vCPU_hours": 0.1, "longest_run": "Our DFT code, PBE relaxation (4 atoms, 400 k-points, 10 steps): 25 s on 4 vCPUs (AMD EPYC)"}, {"method": "PBEsol", "program": "our DFT code", "values": {"formation energy": -0.056}, "minus_measured": {"formation energy": -0.013}, "volume_above_measured_percent": -3.1, "vCPU_hours": 0.24, "longest_run": "Our DFT code, PBEsol relaxation (4 atoms, 2,700 k-points, 7 steps): 23 s on 16 vCPUs (AMD EPYC)"}, {"method": "PBEsol", "program": "VASP 6.6.1", "values": {"formation energy": -0.053}, "minus_measured": {"formation energy": -0.01}, "volume_above_measured_percent": -3.5}, {"method": "revPBE", "program": "our DFT code", "caution": "Some of these results are doubtful; see the notes after them.", "values": {"formation energy": -0.161}, "minus_measured": {"formation energy": -0.118}, "volume_above_measured_percent": 101.8, "vCPU_hours": 0.13, "longest_run": "Our DFT code, revPBE relaxation, unconverged (4 atoms, 400 k-points, 30 steps): 71 s on 4 vCPUs (AMD EPYC)"}, {"method": "RPBE", "program": "our DFT code", "caution": "Some of these results are doubtful; see the notes after them.", "values": {"formation energy": -0.173}, "minus_measured": {"formation energy": -0.13}, "volume_above_measured_percent": 79.6, "vCPU_hours": 0.11, "longest_run": "Our DFT code, RPBE relaxation (4 atoms, 400 k-points, 20 steps): 49 s on 4 vCPUs (AMD EPYC)"}], "GGAs with dispersion forces": [{"method": "BEEF-vdW", "program": "VASP 6.6.1", "values": {"formation energy": -0.102}, "minus_measured": {"formation energy": -0.059}, "volume_above_measured_percent": 17.5}, {"method": "optB86b-vdW", "program": "VASP 6.6.1", "values": {"formation energy": -0.049}, "minus_measured": {"formation energy": -0.006}, "volume_above_measured_percent": 0.8}, {"method": "optB88-vdW", "program": "VASP 6.6.1", "values": {"formation energy": -0.079}, "minus_measured": {"formation energy": -0.036}, "volume_above_measured_percent": 4.8}, {"method": "PBE+D3", "program": "our DFT code", "values": {"formation energy": -0.043}, "minus_measured": {"formation energy": 0.0}, "volume_above_measured_percent": -2.9, "vCPU_hours": 0.22, "longest_run": "Our DFT code, PBE+D3 relaxation (4 atoms, 400 k-points, 9 steps): 22 s on 4 vCPUs (AMD EPYC)"}, {"method": "rev-vdW-DF2", "program": "VASP 6.6.1", "values": {"formation energy": -0.059}, "minus_measured": {"formation energy": -0.016}, "volume_above_measured_percent": 1.5}, {"method": "revPBE+D3", "program": "our DFT code", "values": {"formation energy": -0.014}, "minus_measured": {"formation energy": 0.029}, "volume_above_measured_percent": -7.4, "vCPU_hours": 0.15, "longest_run": "Our DFT code, revPBE+D3 relaxation (4 atoms, 500 k-points, 7 steps): 16 s on 4 vCPUs (AMD EPYC)"}, {"method": "rVV10", "program": "VASP 6.6.1", "values": {"formation energy": -0.064}, "minus_measured": {"formation energy": -0.021}, "volume_above_measured_percent": 6.2}, {"method": "vdW-DF-cx", "program": "VASP 6.6.1", "values": {"formation energy": -0.029}, "minus_measured": {"formation energy": 0.014}, "volume_above_measured_percent": -3.4}, {"method": "vdW-DF2", "program": "VASP 6.6.1", "values": {"formation energy": -0.158}, "minus_measured": {"formation energy": -0.115}, "volume_above_measured_percent": 22.9}, {"method": "vdW-DF3-opt2", "program": "VASP 6.6.1", "values": {"formation energy": -0.056}, "minus_measured": {"formation energy": -0.013}, "volume_above_measured_percent": -0.3}, {"method": "BEEF-vdW, with its ensemble's spread", "program": "VASP 6.6.1", "relaxed_again_from": "r²SCAN+rVV10", "uncertainty_of_the_calculation": {"formation energy": 0.07}, "values": {"formation energy": -0.102}, "minus_measured": {"formation energy": -0.059}}], "meta-GGAs": [{"method": "LAK", "program": "VASP 6.6.1", "values": {"formation energy": -0.212}, "minus_measured": {"formation energy": -0.169}, "volume_above_measured_percent": 18.7}, {"method": "MS2", "program": "VASP 6.6.1", "values": {"formation energy": -0.003}, "minus_measured": {"formation energy": 0.04}, "volume_above_measured_percent": 4.2}, {"method": "OFR2", "program": "VASP 6.6.1", "notes": ["In our tests this functional took one or more elements, which it isn't run on, to energies that seem too low by over 0.1 eV per atom. A compound could do the same."], "values": {"formation energy": -0.094}, "minus_measured": {"formation energy": -0.051}, "volume_above_measured_percent": 2.2}, {"method": "revTPSS", "program": "VASP 6.6.1", "notes": ["In our tests this functional took one or more elements, which it isn't run on, to energies that seem too low by over 0.1 eV per atom. A compound could do the same."], "values": {"formation energy": 0.039}, "minus_measured": {"formation energy": 0.082}, "volume_above_measured_percent": 1.2}, {"method": "r²SCAN", "program": "our DFT code", "values": {"formation energy": -0.132, "cohesive energy": 3.11}, "minus_measured": {"formation energy": -0.089, "cohesive energy": -0.06}, "volume_above_measured_percent": 8.9, "vCPU_hours": 0.082, "longest_run": "Our DFT code, r²SCAN single point with band energies (4 atoms, 240 k-points, bands at 355 k-points): 16 s on 4 vCPUs (AMD EPYC)"}, {"method": "r²SCAN", "program": "VASP 6.6.1", "values": {"formation energy": -0.131, "cohesive energy": 3.09}, "minus_measured": {"formation energy": -0.088, "cohesive energy": -0.08}, "volume_above_measured_percent": 8.3}, {"method": "r²SCAN", "program": "ABINIT 10.8.3", "values": {"formation energy": -0.111}, "minus_measured": {"formation energy": -0.068}, "volume_above_measured_percent": 8.0}, {"method": "r²SCAN+D3", "program": "our DFT code", "values": {"formation energy": -0.098}, "minus_measured": {"formation energy": -0.055}, "volume_above_measured_percent": 2.3, "vCPU_hours": 0.4, "longest_run": "Our DFT code, r²SCAN+D3 relaxation (4 atoms, 2,400 k-points, 5 steps): 50 s on 16 vCPUs (AMD EPYC)"}, {"method": "r²SCAN+D4", "program": "our DFT code", "values": {"formation energy": -0.108}, "minus_measured": {"formation energy": -0.065}, "volume_above_measured_percent": 4.1, "vCPU_hours": 0.12, "longest_run": "Our DFT code, r²SCAN+D4 relaxation (4 atoms, 192 k-points, 8 steps): 15 s on 4 vCPUs (AMD EPYC)"}, {"method": "r²SCAN+rVV10", "program": "our DFT code", "values": {"formation energy": -0.088, "cohesive energy": 3.35}, "minus_measured": {"formation energy": -0.045, "cohesive energy": 0.18}, "volume_above_measured_percent": 1.8, "vCPU_hours": 0.32, "longest_run": "Our DFT code, r²SCAN+rVV10 relaxation (4 atoms, 192 k-points, 8 steps): 23 s on 4 vCPUs (AMD EPYC)"}, {"method": "r²SCAN-L", "program": "VASP 6.6.1", "notes": ["In our tests this functional took one or more elements, which it isn't run on, to energies that seem too low by over 0.1 eV per atom. A compound could do the same."], "values": {"formation energy": -0.122}, "minus_measured": {"formation energy": -0.079}, "volume_above_measured_percent": 11.2}, {"method": "SCAN", "program": "VASP 6.6.1", "values": {"formation energy": -0.166}, "minus_measured": {"formation energy": -0.123}, "volume_above_measured_percent": 7.4}, {"method": "r²SCAN+rVV10, corrected for spin–orbit coupling", "program": "our DFT code", "structure_from": "r²SCAN+rVV10", "spin_orbit_shift_from": {"formation energy": "r²SCAN+rVV10+SOC in our DFT code", "cohesive energy": "r²SCAN+rVV10+SOC in our DFT code"}, "values": {"formation energy": -0.081}, "minus_measured": {"formation energy": -0.038}, "vCPU_hours": 0.16, "longest_run": "Our DFT code, r²SCAN+rVV10+SOC single point with density of states (4 atoms, 1,600 k-points): 20 s on 16 vCPUs (AMD EPYC)"}, {"method": "r²SCAN, corrected for spin–orbit coupling", "program": "our DFT code", "structure_from": "r²SCAN", "spin_orbit_shift_from": {"formation energy": "r²SCAN+SOC in our DFT code", "cohesive energy": "r²SCAN+SOC in our DFT code"}, "values": {"formation energy": -0.126}, "minus_measured": {"formation energy": -0.083}, "vCPU_hours": 0.01, "longest_run": "Our DFT code, r²SCAN+SOC single point with band energies (4 atoms, 120 k-points, bands at 14 k-points): 9 s on 4 vCPUs (AMD EPYC)"}], "hybrid functionals": [{"method": "B3LYP", "program": "our DFT code", "caution": "Some of these results are doubtful; see the notes after them.", "values": {"formation energy": -0.218}, "minus_measured": {"formation energy": -0.175}, "volume_above_measured_percent": 167.0, "vCPU_hours": 1.9, "longest_run": "Our DFT code, B3LYP relaxation (4 atoms, 100 k-points, 30 steps): 3.5 min on 16 vCPUs (AMD EPYC)"}, {"method": "HSE06", "program": "our DFT code", "caution": "Some of these results are doubtful; see the notes after them.", "values": {"formation energy": -0.129}, "minus_measured": {"formation energy": -0.086}, "volume_above_measured_percent": 21.8, "vCPU_hours": 0.44, "longest_run": "Our DFT code, HSE06 relaxation (4 atoms, 100 k-points, 8 steps): 40 s on 16 vCPUs (AMD EPYC)"}, {"method": "HSE06+D3", "program": "our DFT code", "values": {"formation energy": -0.027}, "minus_measured": {"formation energy": 0.016}, "volume_above_measured_percent": -3.5, "vCPU_hours": 0.66, "longest_run": "Our DFT code, HSE06+D3 relaxation (4 atoms, 240 k-points, 7 steps): 48 s on 16 vCPUs (AMD EPYC)"}, {"method": "HSEsol", "program": "our DFT code", "values": {"formation energy": -0.091}, "minus_measured": {"formation energy": -0.048}, "volume_above_measured_percent": 3.8, "vCPU_hours": 1.0, "longest_run": "Our DFT code, HSEsol relaxation (4 atoms, 100 k-points, 7 steps): 1.8 min on 16 vCPUs (AMD EPYC)"}, {"method": "PBE0", "program": "our DFT code", "caution": "Some of these results are doubtful; see the notes after them.", "values": {"formation energy": -0.132}, "minus_measured": {"formation energy": -0.089}, "volume_above_measured_percent": 20.3, "vCPU_hours": 0.53, "longest_run": "Our DFT code, PBE0 relaxation (4 atoms, 100 k-points, 8 steps): 36 s on 16 vCPUs (AMD EPYC)"}, {"method": "r²SCAN0", "program": "our DFT code", "values": {"formation energy": -0.158}, "minus_measured": {"formation energy": -0.115}, "volume_above_measured_percent": 10.6, "vCPU_hours": 0.5, "longest_run": "Our DFT code, r²SCAN0 single point with band energies (4 atoms, 162 k-points, bands at 4 k-points): 47 s on 16 vCPUs (Intel Xeon)"}, {"method": "r²SCANh", "program": "our DFT code", "values": {"formation energy": -0.143}, "minus_measured": {"formation energy": -0.1}, "volume_above_measured_percent": 9.8, "vCPU_hours": 0.29, "longest_run": "Our DFT code, r²SCANh relaxation (4 atoms, 100 k-points, 6 steps): 22 s on 16 vCPUs (AMD EPYC)"}, {"method": "HSE06, corrected for spin–orbit coupling", "program": "our DFT code", "structure_from": "HSE06", "spin_orbit_shift_from": {"formation energy": "r²SCAN+SOC in our DFT code"}, "caution": "Some of these results are doubtful; see the notes after them.", "values": {"formation energy": -0.124}, "minus_measured": {"formation energy": -0.081}, "vCPU_hours": 0.12, "longest_run": "Our DFT code, HSE06+SOC single point with band energies (4 atoms, 36 k-points, bands at 3 k-points): 24 s on 16 vCPUs (AMD EPYC)"}], "the RPA": [{"method": "RPA", "program": "VASP 6.6.1", "structure_from": "r²SCAN+rVV10", "uncertainty_of_the_calculation": {"formation energy": 0.03, "cohesive energy": 0.07}, "notes": ["The RPA's orbitals, r²SCAN's and not PBEsol's, were chosen here partly because they matched measured energies and volumes slightly better, in tests that may have included this crystal."], "values": {"formation energy": -0.05, "cohesive energy": 2.88}, "minus_measured": {"formation energy": -0.01, "cohesive energy": -0.29}}], "quantum Monte Carlo and coupled clusters": [{"method": "AFQMC", "program": "Our DFT code; VASP 6.6.1", "structure_from": "r²SCAN", "uncertainty_of_the_calculation": {"cohesive energy": 0.12}, "notes": ["Our DFT code calculated the energy by auxiliary-field quantum Monte Carlo (AFQMC) for the structure that r²SCAN relaxed, in a supercell of 8 atoms at one k-point, with a basis made from PBEsol's orbitals. VASP carried it to the infinite crystal by the random-phase approximation (RPA) on Hartree–Fock orbitals."], "values": {"cohesive energy": 3.1}, "minus_measured": {"cohesive energy": -0.07}}]}, "without_a_value": [{"methods": ["HSE06 in VASP"], "why": "It gave no result. The structure did not settle into a minimum in HSE06."}, {"methods": ["diffusion Monte Carlo on cohesion, using Quantum ESPRESSO 7.5 only for DFT steps"], "why": "It gave no result. The calculation failed on AuSe in C2/m. It has almost no gap in LDA, whose orbitals this tool takes, and the tool is set up only for a clear one."}], "notes_on_the_results": {"notes_on_several_methods": [{"methods": ["BLYP", "revPBE", "RPBE", "B3LYP"], "note": "Its relaxation moved far from the starting structure, so its bonding may differ from the real crystal's."}, {"methods": ["BLYP", "PBE", "revPBE", "RPBE", "B3LYP", "HSE06", "PBE0", "HSE06, corrected for spin–orbit coupling"], "note": "Its layers, chains or molecules are all but unbound in this functional, so its volume probably depends on where the relaxation stopped."}]}}